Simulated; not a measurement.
{"formula": "BaGd2ZnO5", "space_group": "Pnma", "property": "cell", "units": {"volume": "Å³ per atom", "a": "Å", "b": "Å", "c": "Å"}, "notes": ["The measured volume is a single paper's, mostly at room temperature, and other papers' can differ from it by 1 or 2%.", "A calculated cell leaves out zero-point and thermal expansion, unless its method names them.", "The starting structure is a measured one from the Crystallography Open Database, with 36 atoms in the primitive cell.", "Each ground state has the lowest of a few collinear magnetic orders, which needn't be the real crystal's.", "A method without structure_from relaxed the crystal itself. Its time sums all of its runs on this crystal, with any search of magnetic orders. A method with structure_from starts from that ground state, whose runs its time leaves out, and so does one with relaxed_again_from, which then relaxes the crystal by its own method. Runs on elements and free atoms, which many crystals share, are mostly left out too. Machines differ, so like runs' times can differ severalfold. K-points are counted before symmetry."], "measured": [{"quantity": "volume", "value": 14.36, "conditions": "at an unlisted temperature", "source": "Nakamura et al., Journal of the Ceramic Society of Japan 126, 292, 2018; COD 1549362"}, {"quantity": "a", "value": 12.497, "conditions": "at an unlisted temperature", "source": "Nakamura et al., Journal of the Ceramic Society of Japan 126, 292, 2018; COD 1549362"}, {"quantity": "b", "value": 5.776, "conditions": "at an unlisted temperature", "source": "Nakamura et al., Journal of the Ceramic Society of Japan 126, 292, 2018; COD 1549362"}, {"quantity": "c", "value": 7.16, "conditions": "at an unlisted temperature", "source": "Nakamura et al., Journal of the Ceramic Society of Japan 126, 292, 2018; COD 1549362"}], "calculated": {"the local density approximation": [{"method": "LDA", "program": "dft", "values": {"volume": 13.52, "a": 12.251, "b": 5.666, "c": 7.014}, "minus_measured": {"volume": -0.84, "a": -0.246, "b": -0.11, "c": -0.146}, "volume_above_measured_percent": -5.8, "magnetic_order": "ferrimagnetic", "vCPU_hours": 3.9, "longest_run": "LDA single point (36 atoms, 80 k-points, spin-polarised): 2.1 min on 16 vCPUs (Intel Xeon)"}], "GGAs": [{"method": "BLYP", "program": "dft", "values": {"volume": 15.19, "a": 12.709, "b": 5.874, "c": 7.323}, "minus_measured": {"volume": 0.83, "a": 0.212, "b": 0.098, "c": 0.163}, "volume_above_measured_percent": 5.8, "magnetic_order": "ferrimagnetic", "vCPU_hours": 4.0, "longest_run": "BLYP single point with band energies (36 atoms, 105 k-points, bands at 58 k-points, spin-polarised): 70 s on 16 vCPUs (AMD EPYC)"}, {"method": "PBE", "program": "dft", "values": {"volume": 14.61, "a": 12.551, "b": 5.805, "c": 7.218}, "minus_measured": {"volume": 0.25, "a": 0.054, "b": 0.029, "c": 0.058}, "volume_above_measured_percent": 1.8, "magnetic_order": "ferrimagnetic", "vCPU_hours": 4.0, "longest_run": "PBE single point with band energies (36 atoms, 105 k-points, bands at 12 k-points, spin-polarised): 75 s on 16 vCPUs (Intel Xeon)"}, {"method": "PBEsol", "program": "dft", "values": {"volume": 13.97, "a": 12.377, "b": 5.724, "c": 7.097}, "minus_measured": {"volume": -0.39, "a": -0.12, "b": -0.052, "c": -0.063}, "volume_above_measured_percent": -2.7, "magnetic_order": "ferrimagnetic", "vCPU_hours": 4.1, "longest_run": "PBEsol single point (36 atoms, 80 k-points, spin-polarised): 1.8 min on 16 vCPUs (Intel Xeon)"}, {"method": "revPBE", "program": "dft", "values": {"volume": 14.95, "a": 12.639, "b": 5.846, "c": 7.285}, "minus_measured": {"volume": 0.59, "a": 0.142, "b": 0.07, "c": 0.125}, "volume_above_measured_percent": 4.2, "magnetic_order": "ferrimagnetic", "vCPU_hours": 3.6, "longest_run": "revPBE single point with band energies (36 atoms, 105 k-points, bands at 6 k-points, spin-polarised): 86 s on 16 vCPUs (Intel Xeon)"}, {"method": "RPBE", "program": "dft", "values": {"volume": 15.09, "a": 12.677, "b": 5.862, "c": 7.309}, "minus_measured": {"volume": 0.73, "a": 0.18, "b": 0.086, "c": 0.149}, "volume_above_measured_percent": 5.1, "magnetic_order": "ferrimagnetic", "vCPU_hours": 4.5, "longest_run": "RPBE single point with band energies (36 atoms, 105 k-points, bands at 58 k-points, spin-polarised): 2.5 min on 16 vCPUs (Intel Xeon)"}], "GGAs with dispersion forces": [{"method": "PBE+D3", "program": "dft", "values": {"volume": 14.25, "a": 12.457, "b": 5.762, "c": 7.147}, "minus_measured": {"volume": -0.11, "a": -0.04, "b": -0.014, "c": -0.013}, "volume_above_measured_percent": -0.7, "magnetic_order": "ferrimagnetic", "vCPU_hours": 4.1, "longest_run": "PBE+D3 relaxation (36 atoms, 16 k-points, spin-polarised, 5 steps): 84 s on 16 vCPUs (Intel Xeon)"}, {"method": "revPBE+D3", "program": "dft", "values": {"volume": 14.27, "a": 12.462, "b": 5.766, "c": 7.148}, "minus_measured": {"volume": -0.09, "a": -0.035, "b": -0.01, "c": -0.012}, "volume_above_measured_percent": -0.6, "magnetic_order": "ferrimagnetic", "vCPU_hours": 3.6, "longest_run": "revPBE+D3 single point with band energies (36 atoms, 80 k-points, bands at 58 k-points, spin-polarised): 72 s on 16 vCPUs (AMD EPYC)"}], "meta-GGAs": [{"method": "r²SCAN", "program": "dft", "values": {"volume": 14.28, "a": 12.468, "b": 5.768, "c": 7.15}, "minus_measured": {"volume": -0.08, "a": -0.029, "b": -0.008, "c": -0.01}, "volume_above_measured_percent": -0.5, "magnetic_order": "antiferromagnetic, undecided", "vCPU_hours": 6.9, "longest_run": "r²SCAN single point with band energies (36 atoms, 80 k-points, bands at 58 k-points, spin-polarised): 3.2 min on 16 vCPUs (Intel Xeon)"}, {"method": "r²SCAN+D3", "program": "dft", "values": {"volume": 14.12, "a": 12.423, "b": 5.749, "c": 7.118}, "minus_measured": {"volume": -0.24, "a": -0.074, "b": -0.027, "c": -0.042}, "volume_above_measured_percent": -1.6, "magnetic_order": "antiferromagnetic, undecided", "vCPU_hours": 6.3, "longest_run": "r²SCAN+D3 single point with band energies (36 atoms, 80 k-points, bands at 58 k-points, spin-polarised): 2.0 min on 16 vCPUs (AMD EPYC)"}, {"method": "r²SCAN+D4", "program": "dft", "values": {"volume": 14.17, "a": 12.437, "b": 5.755, "c": 7.129}, "minus_measured": {"volume": -0.19, "a": -0.06, "b": -0.021, "c": -0.031}, "volume_above_measured_percent": -1.3, "magnetic_order": "antiferromagnetic, undecided", "vCPU_hours": 6.5, "longest_run": "r²SCAN+D4 single point with band energies (36 atoms, 80 k-points, bands at 15 k-points, spin-polarised): 2.3 min on 16 vCPUs (Intel Xeon)"}, {"method": "r²SCAN+rVV10", "program": "dft", "values": {"volume": 14.12, "a": 12.424, "b": 5.749, "c": 7.114}, "minus_measured": {"volume": -0.24, "a": -0.073, "b": -0.027, "c": -0.046}, "volume_above_measured_percent": -1.7, "magnetic_order": "antiferromagnetic, undecided", "vCPU_hours": 6.3, "longest_run": "r²SCAN+rVV10 single point with band energies (36 atoms, 80 k-points, bands at 58 k-points, spin-polarised): 2.0 min on 16 vCPUs (AMD EPYC)"}], "hybrid functionals": [{"method": "B3LYP", "program": "dft", "values": {"volume": 14.79, "a": 12.602, "b": 5.822, "c": 7.257}, "minus_measured": {"volume": 0.43, "a": 0.105, "b": 0.046, "c": 0.097}, "volume_above_measured_percent": 3.0, "magnetic_order": "antiferromagnetic, undecided", "vCPU_hours": 17, "longest_run": "B3LYP relaxation (36 atoms, 8 k-points, spin-polarised, 6 steps): 13 min on 16 vCPUs (Intel Xeon)"}, {"method": "HSE06", "program": "dft", "values": {"volume": 14.3, "a": 12.467, "b": 5.762, "c": 7.169}, "minus_measured": {"volume": -0.06, "a": -0.03, "b": -0.014, "c": 0.009}, "volume_above_measured_percent": -0.4, "magnetic_order": "antiferromagnetic, undecided", "vCPU_hours": 15, "longest_run": "HSE06 single point (36 atoms, 8 k-points, spin-polarised): 9.2 min on 16 vCPUs (AMD EPYC)"}, {"method": "HSE06+D3", "program": "dft", "values": {"volume": 13.84, "a": 12.339, "b": 5.707, "c": 7.074}, "minus_measured": {"volume": -0.52, "a": -0.158, "b": -0.069, "c": -0.086}, "volume_above_measured_percent": -3.6, "magnetic_order": "antiferromagnetic, undecided", "vCPU_hours": 19, "longest_run": "HSE06+D3 single point (36 atoms, 8 k-points, spin-polarised): 25 min on 16 vCPUs (Intel Xeon)"}, {"method": "HSEsol", "program": "dft", "values": {"volume": 13.89, "a": 12.352, "b": 5.709, "c": 7.089}, "minus_measured": {"volume": -0.47, "a": -0.145, "b": -0.067, "c": -0.071}, "volume_above_measured_percent": -3.3, "magnetic_order": "antiferromagnetic, undecided", "vCPU_hours": 34, "longest_run": "HSEsol relaxation (36 atoms, 8 k-points, spin-polarised, 7 steps): 27 min on 16 vCPUs (AMD EPYC)"}, {"method": "PBE0", "program": "dft", "values": {"volume": 14.31, "a": 12.468, "b": 5.763, "c": 7.169}, "minus_measured": {"volume": -0.05, "a": -0.029, "b": -0.013, "c": 0.009}, "volume_above_measured_percent": -0.3, "magnetic_order": "antiferromagnetic, undecided", "vCPU_hours": 14, "longest_run": "PBE0 single point (36 atoms, 8 k-points, spin-polarised): 4.6 min on 16 vCPUs (AMD EPYC)"}, {"method": "r²SCAN0", "program": "dft", "values": {"volume": 14.16, "a": 12.433, "b": 5.748, "c": 7.133}, "minus_measured": {"volume": -0.2, "a": -0.064, "b": -0.028, "c": -0.027}, "volume_above_measured_percent": -1.4, "magnetic_order": "antiferromagnetic, undecided", "vCPU_hours": 14, "longest_run": "r²SCAN0 single point (36 atoms, 8 k-points, spin-polarised): 7.8 min on 16 vCPUs (AMD EPYC)"}, {"method": "r²SCANh", "program": "dft", "values": {"volume": 14.24, "a": 12.455, "b": 5.759, "c": 7.145}, "minus_measured": {"volume": -0.12, "a": -0.042, "b": -0.017, "c": -0.015}, "volume_above_measured_percent": -0.8, "magnetic_order": "antiferromagnetic, undecided", "vCPU_hours": 13, "longest_run": "r²SCANh single point (36 atoms, 8 k-points, spin-polarised): 4.5 min on 16 vCPUs (AMD EPYC)"}]}}